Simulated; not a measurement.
{"formula": "OsSb2", "space_group": "Pnnm", "property": "cell", "units": {"volume": "Å³ per atom", "a": "Å", "b": "Å", "c": "Å"}, "notes": ["The measured volume is a single paper's, mostly at room temperature, and other papers' can differ from it by 1 or 2%.", "A calculated cell leaves out zero-point and thermal expansion, unless its method names them.", "The starting structure is a measured one from the Crystallography Open Database, with 6 atoms in the primitive cell.", "A method without structure_from relaxed the crystal itself. Its time sums all of its runs on this crystal, with any search of magnetic orders. A method with structure_from starts from that ground state, whose runs its time leaves out, and so does one with relaxed_again_from, which then relaxes the crystal by its own method. Runs on elements and free atoms, which many crystals share, are mostly left out too. Machines differ, so like runs' times can differ severalfold. K-points are counted before symmetry."], "measured": [{"quantity": "volume", "value": 21.23, "conditions": "at 298 K", "source": "Bugaris et al., Inorganic Chemistry, 2014; COD 4340967"}, {"quantity": "a", "value": 5.938, "conditions": "at 298 K", "source": "Bugaris et al., Inorganic Chemistry, 2014; COD 4340967"}, {"quantity": "b", "value": 6.696, "conditions": "at 298 K", "source": "Bugaris et al., Inorganic Chemistry, 2014; COD 4340967"}, {"quantity": "c", "value": 3.204, "conditions": "at 298 K", "source": "Bugaris et al., Inorganic Chemistry, 2014; COD 4340967"}], "calculated": {"the local density approximation": [{"method": "LDA", "program": "our DFT code", "values": {"volume": 20.9, "a": 5.918, "b": 6.649, "c": 3.187}, "minus_measured": {"volume": -0.33, "a": -0.02, "b": -0.047, "c": -0.017}, "volume_above_measured_percent": -1.6, "vCPU_hours": 0.064, "longest_run": "Our DFT code, LDA relaxation (6 atoms, 160 k-points, 6 steps): 10 s on 4 vCPUs (Intel Xeon)"}], "GGAs": [{"method": "AM05", "program": "VASP 6.6.1", "values": {"volume": 21.17, "a": 5.951, "b": 6.678, "c": 3.196}, "minus_measured": {"volume": -0.06, "a": 0.013, "b": -0.018, "c": -0.008}, "volume_above_measured_percent": -0.3}, {"method": "BLYP", "program": "our DFT code", "values": {"volume": 23.5, "a": 6.088, "b": 6.88, "c": 3.367}, "minus_measured": {"volume": 2.27, "a": 0.15, "b": 0.184, "c": 0.163}, "volume_above_measured_percent": 10.7, "vCPU_hours": 0.067, "longest_run": "Our DFT code, BLYP single point with band energies (6 atoms, 168 k-points, bands at 171 k-points): 10 s on 4 vCPUs (Intel Xeon)"}, {"method": "PBE", "program": "VASP 6.6.1", "values": {"volume": 22.08, "a": 6.017, "b": 6.763, "c": 3.256}, "minus_measured": {"volume": 0.85, "a": 0.079, "b": 0.067, "c": 0.052}, "volume_above_measured_percent": 4.0}, {"method": "PBE", "program": "our DFT code", "values": {"volume": 22.06, "a": 6.014, "b": 6.764, "c": 3.255}, "minus_measured": {"volume": 0.83, "a": 0.076, "b": 0.068, "c": 0.051}, "volume_above_measured_percent": 3.9, "vCPU_hours": 0.067, "longest_run": "Our DFT code, PBE single point with band energies (6 atoms, 168 k-points, bands at 178 k-points): 12 s on 4 vCPUs (Intel Xeon)"}, {"method": "PBEsol", "program": "our DFT code", "values": {"volume": 21.27, "a": 5.954, "b": 6.688, "c": 3.205}, "minus_measured": {"volume": 0.04, "a": 0.016, "b": -0.008, "c": 0.001}, "volume_above_measured_percent": 0.2, "vCPU_hours": 0.059, "longest_run": "Our DFT code, PBEsol relaxation (6 atoms, 144 k-points, 6 steps): 9 s on 4 vCPUs (Intel Xeon)"}, {"method": "PBEsol", "program": "VASP 6.6.1", "values": {"volume": 21.28, "a": 5.956, "b": 6.688, "c": 3.205}, "minus_measured": {"volume": 0.05, "a": 0.018, "b": -0.008, "c": 0.001}, "volume_above_measured_percent": 0.2}, {"method": "revPBE", "program": "our DFT code", "values": {"volume": 22.32, "a": 6.035, "b": 6.789, "c": 3.27}, "minus_measured": {"volume": 1.09, "a": 0.097, "b": 0.093, "c": 0.066}, "volume_above_measured_percent": 5.1, "vCPU_hours": 0.059, "longest_run": "Our DFT code, revPBE relaxation (6 atoms, 144 k-points, 6 steps): 10 s on 4 vCPUs (Intel Xeon)"}, {"method": "RPBE", "program": "our DFT code", "values": {"volume": 22.43, "a": 6.044, "b": 6.798, "c": 3.276}, "minus_measured": {"volume": 1.2, "a": 0.106, "b": 0.102, "c": 0.072}, "volume_above_measured_percent": 5.6, "vCPU_hours": 0.071, "longest_run": "Our DFT code, RPBE relaxation (6 atoms, 144 k-points, 7 steps): 12 s on 4 vCPUs (Intel Xeon)"}], "GGAs with dispersion forces": [{"method": "BEEF-vdW", "program": "VASP 6.6.1", "values": {"volume": 22.38, "a": 6.043, "b": 6.801, "c": 3.267}, "minus_measured": {"volume": 1.15, "a": 0.105, "b": 0.105, "c": 0.063}, "volume_above_measured_percent": 5.4}, {"method": "optB86b-vdW", "program": "VASP 6.6.1", "values": {"volume": 21.75, "a": 5.989, "b": 6.736, "c": 3.235}, "minus_measured": {"volume": 0.52, "a": 0.051, "b": 0.04, "c": 0.031}, "volume_above_measured_percent": 2.4}, {"method": "optB88-vdW", "program": "VASP 6.6.1", "values": {"volume": 22.23, "a": 6.015, "b": 6.777, "c": 3.271}, "minus_measured": {"volume": 1.0, "a": 0.077, "b": 0.081, "c": 0.067}, "volume_above_measured_percent": 4.7}, {"method": "PBE+D3", "program": "our DFT code", "values": {"volume": 21.36, "a": 5.964, "b": 6.704, "c": 3.206}, "minus_measured": {"volume": 0.13, "a": 0.026, "b": 0.008, "c": 0.002}, "volume_above_measured_percent": 0.6, "vCPU_hours": 0.073, "longest_run": "Our DFT code, PBE+D3 relaxation (6 atoms, 144 k-points, 7 steps): 14 s on 4 vCPUs (Intel Xeon)"}, {"method": "rev-vdW-DF2", "program": "VASP 6.6.1", "values": {"volume": 21.82, "a": 5.993, "b": 6.742, "c": 3.24}, "minus_measured": {"volume": 0.59, "a": 0.055, "b": 0.046, "c": 0.036}, "volume_above_measured_percent": 2.8}, {"method": "revPBE+D3", "program": "our DFT code", "values": {"volume": 21.03, "a": 5.942, "b": 6.676, "c": 3.18}, "minus_measured": {"volume": -0.2, "a": 0.004, "b": -0.02, "c": -0.024}, "volume_above_measured_percent": -1.0, "vCPU_hours": 0.072, "longest_run": "Our DFT code, revPBE+D3 relaxation (6 atoms, 144 k-points, 7 steps): 12 s on 4 vCPUs (Intel Xeon)"}, {"method": "rVV10", "program": "VASP 6.6.1", "values": {"volume": 22.86, "a": 6.074, "b": 6.844, "c": 3.299}, "minus_measured": {"volume": 1.63, "a": 0.136, "b": 0.148, "c": 0.095}, "volume_above_measured_percent": 7.7}, {"method": "vdW-DF-cx", "program": "VASP 6.6.1", "values": {"volume": 21.43, "a": 5.968, "b": 6.706, "c": 3.213}, "minus_measured": {"volume": 0.2, "a": 0.03, "b": 0.01, "c": 0.009}, "volume_above_measured_percent": 0.9}, {"method": "vdW-DF2", "program": "VASP 6.6.1", "values": {"volume": 24.45, "a": 6.159, "b": 6.982, "c": 3.412}, "minus_measured": {"volume": 3.22, "a": 0.221, "b": 0.286, "c": 0.208}, "volume_above_measured_percent": 15.2}, {"method": "vdW-DF3-opt2", "program": "VASP 6.6.1", "values": {"volume": 21.76, "a": 5.989, "b": 6.737, "c": 3.237}, "minus_measured": {"volume": 0.53, "a": 0.051, "b": 0.041, "c": 0.033}, "volume_above_measured_percent": 2.5}], "meta-GGAs": [{"method": "LAK", "program": "VASP 6.6.1", "values": {"volume": 22.67, "a": 6.034, "b": 6.815, "c": 3.307}, "minus_measured": {"volume": 1.44, "a": 0.096, "b": 0.119, "c": 0.103}, "volume_above_measured_percent": 6.8}, {"method": "MS2", "program": "VASP 6.6.1", "values": {"volume": 21.17, "a": 5.956, "b": 6.68, "c": 3.193}, "minus_measured": {"volume": -0.06, "a": 0.018, "b": -0.016, "c": -0.011}, "volume_above_measured_percent": -0.3, "notes_on_the_results": {"notes": ["With the PAW file Sb_sv_GW, MS2's forces can be rough on this run's grid, so the atoms' positions and the cell may be slightly off, and with them the gap and its edges' k-points."]}}, {"method": "OFR2", "program": "VASP 6.6.1", "values": {"volume": 21.35, "a": 5.943, "b": 6.689, "c": 3.223}, "minus_measured": {"volume": 0.12, "a": 0.005, "b": -0.007, "c": 0.019}, "volume_above_measured_percent": 0.6}, {"method": "revTPSS", "program": "VASP 6.6.1", "values": {"volume": 21.2, "a": 5.963, "b": 6.695, "c": 3.186}, "minus_measured": {"volume": -0.03, "a": 0.025, "b": -0.001, "c": -0.018}, "volume_above_measured_percent": -0.1}, {"method": "r²SCAN", "program": "our DFT code", "values": {"volume": 21.68, "a": 5.967, "b": 6.723, "c": 3.243}, "minus_measured": {"volume": 0.45, "a": 0.029, "b": 0.027, "c": 0.039}, "volume_above_measured_percent": 2.1, "vCPU_hours": 0.088, "longest_run": "Our DFT code, r²SCAN single point with band energies (6 atoms, 168 k-points, bands at 168 k-points): 18 s on 4 vCPUs (Intel Xeon)"}, {"method": "r²SCAN", "program": "VASP 6.6.1", "values": {"volume": 21.71, "a": 5.969, "b": 6.727, "c": 3.244}, "minus_measured": {"volume": 0.48, "a": 0.031, "b": 0.031, "c": 0.04}, "volume_above_measured_percent": 2.3}, {"method": "r²SCAN", "program": "ABINIT 10.8.3", "values": {"volume": 21.68, "a": 5.965, "b": 6.722, "c": 3.244}, "minus_measured": {"volume": 0.45, "a": 0.027, "b": 0.026, "c": 0.04}, "volume_above_measured_percent": 2.1}, {"method": "r²SCAN+D3", "program": "our DFT code", "values": {"volume": 21.36, "a": 5.946, "b": 6.695, "c": 3.22}, "minus_measured": {"volume": 0.13, "a": 0.008, "b": -0.001, "c": 0.016}, "volume_above_measured_percent": 0.6, "vCPU_hours": 0.088, "longest_run": "Our DFT code, r²SCAN+D3 relaxation (6 atoms, 144 k-points, 8 steps): 15 s on 4 vCPUs (Intel Xeon)"}, {"method": "r²SCAN+D4", "program": "our DFT code", "values": {"volume": 21.47, "a": 5.953, "b": 6.705, "c": 3.228}, "minus_measured": {"volume": 0.24, "a": 0.015, "b": 0.009, "c": 0.024}, "volume_above_measured_percent": 1.1, "vCPU_hours": 0.079, "longest_run": "Our DFT code, r²SCAN+D4 relaxation (6 atoms, 144 k-points, 8 steps): 15 s on 4 vCPUs (Intel Xeon)"}, {"method": "r²SCAN+rVV10", "program": "our DFT code", "values": {"volume": 21.45, "a": 5.953, "b": 6.703, "c": 3.225}, "minus_measured": {"volume": 0.22, "a": 0.015, "b": 0.007, "c": 0.021}, "volume_above_measured_percent": 1.0, "vCPU_hours": 0.093, "longest_run": "Our DFT code, r²SCAN+rVV10 relaxation (6 atoms, 144 k-points, 8 steps): 16 s on 4 vCPUs (Intel Xeon)"}, {"method": "r²SCAN-L", "program": "VASP 6.6.1", "values": {"volume": 22.02, "a": 5.99, "b": 6.757, "c": 3.265}, "minus_measured": {"volume": 0.79, "a": 0.052, "b": 0.061, "c": 0.061}, "volume_above_measured_percent": 3.7}, {"method": "SCAN", "program": "VASP 6.6.1", "values": {"volume": 21.33, "a": 5.925, "b": 6.682, "c": 3.233}, "minus_measured": {"volume": 0.1, "a": -0.013, "b": -0.014, "c": 0.029}, "volume_above_measured_percent": 0.5}], "hybrid functionals": [{"method": "B3LYP", "program": "our DFT code", "values": {"volume": 22.45, "a": 6.01, "b": 6.795, "c": 3.298}, "minus_measured": {"volume": 1.22, "a": 0.072, "b": 0.099, "c": 0.094}, "volume_above_measured_percent": 5.7, "vCPU_hours": 0.81, "longest_run": "Our DFT code, B3LYP single point (6 atoms, 72 k-points, spin-polarised): 49 s on 16 vCPUs (AMD EPYC)"}, {"method": "HSE06", "program": "our DFT code", "values": {"volume": 21.25, "a": 5.939, "b": 6.69, "c": 3.209}, "minus_measured": {"volume": 0.02, "a": 0.001, "b": -0.006, "c": 0.005}, "volume_above_measured_percent": 0.1, "vCPU_hours": 0.79, "longest_run": "Our DFT code, HSE06 single point (6 atoms, 72 k-points, spin-polarised): 51 s on 16 vCPUs (AMD EPYC)"}, {"method": "HSE06", "program": "VASP 6.6.1", "values": {"volume": 21.25, "a": 5.936, "b": 6.691, "c": 3.21}, "minus_measured": {"volume": 0.02, "a": -0.002, "b": -0.005, "c": 0.006}, "volume_above_measured_percent": 0.1}, {"method": "HSE06+D3", "program": "our DFT code", "values": {"volume": 20.42, "a": 5.88, "b": 6.617, "c": 3.149}, "minus_measured": {"volume": -0.81, "a": -0.058, "b": -0.079, "c": -0.055}, "volume_above_measured_percent": -3.8, "vCPU_hours": 0.82, "longest_run": "Our DFT code, HSE06+D3 single point (6 atoms, 72 k-points, spin-polarised): 54 s on 16 vCPUs (AMD EPYC)"}, {"method": "HSEsol", "program": "our DFT code", "values": {"volume": 20.82, "a": 5.907, "b": 6.648, "c": 3.182}, "minus_measured": {"volume": -0.41, "a": -0.031, "b": -0.048, "c": -0.022}, "volume_above_measured_percent": -1.9, "vCPU_hours": 1.6, "longest_run": "Our DFT code, HSEsol relaxation (6 atoms, 72 k-points, 6 steps): 2.2 min on 16 vCPUs (AMD EPYC)"}, {"method": "PBE0", "program": "our DFT code", "values": {"volume": 21.25, "a": 5.94, "b": 6.692, "c": 3.207}, "minus_measured": {"volume": 0.02, "a": 0.002, "b": -0.004, "c": 0.003}, "volume_above_measured_percent": 0.1, "vCPU_hours": 0.83, "longest_run": "Our DFT code, PBE0 single point (6 atoms, 72 k-points, spin-polarised): 65 s on 16 vCPUs (Intel Xeon)"}, {"method": "r²SCAN0", "program": "our DFT code", "values": {"volume": 21.1, "a": 5.918, "b": 6.672, "c": 3.206}, "minus_measured": {"volume": -0.13, "a": -0.02, "b": -0.024, "c": 0.002}, "volume_above_measured_percent": -0.6, "vCPU_hours": 0.71, "longest_run": "Our DFT code, r²SCAN0 relaxation (6 atoms, 72 k-points, 6 steps): 41 s on 16 vCPUs (Intel Xeon)"}, {"method": "r²SCANh", "program": "our DFT code", "values": {"volume": 21.43, "a": 5.947, "b": 6.701, "c": 3.227}, "minus_measured": {"volume": 0.2, "a": 0.009, "b": 0.005, "c": 0.023}, "volume_above_measured_percent": 0.9, "vCPU_hours": 1.6, "longest_run": "Our DFT code, r²SCANh single point (6 atoms, 72 k-points, spin-polarised): 2.9 min on 16 vCPUs (Intel Xeon)"}]}}